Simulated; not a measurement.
{"formula": "CsAg5Te3", "space_group": "P4_2/mnm", "property": "cell", "units": {"volume": "Å³ per atom", "a": "Å", "c": "Å"}, "notes": ["The measured volume is a single paper's, mostly at room temperature, and other papers' can differ from it by 1 or 2%.", "A calculated cell leaves out zero-point and thermal expansion, unless its method names them.", "The starting structure is a measured one from the Crystallography Open Database, with 36 atoms in the primitive cell.", "A method without structure_from relaxed the crystal itself. Its time sums all of its runs on this crystal, with any search of magnetic orders. A method with structure_from starts from that ground state, whose runs its time leaves out, and so does one with relaxed_again_from, which then relaxes the crystal by its own method. Runs on elements and free atoms, which many crystals share, are mostly left out too. Machines differ, so like runs' times can differ severalfold. K-points are counted before symmetry."], "measured": [{"quantity": "volume", "value": 27.51, "conditions": "at an unlisted temperature", "source": "Li et al., Journal of Alloys and Compounds, 1995; COD 1509919"}, {"quantity": "a", "value": 14.672, "conditions": "at an unlisted temperature", "source": "Li et al., Journal of Alloys and Compounds, 1995; COD 1509919"}, {"quantity": "c", "value": 4.601, "conditions": "at an unlisted temperature", "source": "Li et al., Journal of Alloys and Compounds, 1995; COD 1509919"}], "calculated": {"the local density approximation": [{"method": "LDA", "program": "our DFT code", "values": {"volume": 24.99, "a": 14.267, "c": 4.421}, "minus_measured": {"volume": -2.52, "a": -0.405, "c": -0.18}, "volume_above_measured_percent": -9.1, "vCPU_hours": 1.2, "longest_run": "Our DFT code, LDA single point (36 atoms, 12 k-points, spin-polarised): 98 s on 4 vCPUs (AMD EPYC)"}], "GGAs": [{"method": "AM05", "program": "VASP 6.6.1", "values": {"volume": 26.73, "a": 14.592, "c": 4.519}, "minus_measured": {"volume": -0.78, "a": -0.08, "c": -0.082}, "volume_above_measured_percent": -2.8}, {"method": "BLYP", "program": "our DFT code", "caution": "Some of these results are doubtful; see the notes after them.", "values": {"volume": 33.05, "a": 15.548, "c": 4.921}, "minus_measured": {"volume": 5.54, "a": 0.876, "c": 0.32}, "volume_above_measured_percent": 20.1, "vCPU_hours": 1.0, "longest_run": "Our DFT code, BLYP single point (36 atoms, 12 k-points, spin-polarised): 1.8 min on 4 vCPUs (AMD EPYC)", "notes_on_the_results": {"notes": ["Its relaxation moved far from the starting structure, so its bonding may differ from the real crystal's."]}}, {"method": "PBE", "program": "VASP 6.6.1", "values": {"volume": 28.6, "a": 14.888, "c": 4.644}, "minus_measured": {"volume": 1.09, "a": 0.216, "c": 0.043}, "volume_above_measured_percent": 3.9}, {"method": "PBE", "program": "our DFT code", "values": {"volume": 28.61, "a": 14.887, "c": 4.647}, "minus_measured": {"volume": 1.1, "a": 0.215, "c": 0.046}, "volume_above_measured_percent": 4.0, "vCPU_hours": 1.3, "longest_run": "Our DFT code, PBE single point (36 atoms, 12 k-points, spin-polarised): 1.8 min on 4 vCPUs (AMD EPYC)"}, {"method": "PBEsol", "program": "our DFT code", "values": {"volume": 26.21, "a": 14.481, "c": 4.499}, "minus_measured": {"volume": -1.3, "a": -0.191, "c": -0.102}, "volume_above_measured_percent": -4.7, "vCPU_hours": 1.4, "longest_run": "Our DFT code, PBEsol single point (36 atoms, 12 k-points, spin-polarised): 1.8 min on 4 vCPUs (AMD EPYC)"}, {"method": "PBEsol", "program": "VASP 6.6.1", "values": {"volume": 26.19, "a": 14.485, "c": 4.494}, "minus_measured": {"volume": -1.32, "a": -0.187, "c": -0.107}, "volume_above_measured_percent": -4.8}, {"method": "revPBE", "program": "our DFT code", "values": {"volume": 30.29, "a": 15.167, "c": 4.74}, "minus_measured": {"volume": 2.78, "a": 0.495, "c": 0.139}, "volume_above_measured_percent": 10.1, "vCPU_hours": 0.91, "longest_run": "Our DFT code, revPBE single point (36 atoms, 12 k-points, spin-polarised): 1.8 min on 4 vCPUs (AMD EPYC)"}, {"method": "RPBE", "program": "our DFT code", "values": {"volume": 30.98, "a": 15.28, "c": 4.777}, "minus_measured": {"volume": 3.47, "a": 0.608, "c": 0.176}, "volume_above_measured_percent": 12.6, "vCPU_hours": 0.7, "longest_run": "Our DFT code, RPBE single point (36 atoms, 12 k-points, spin-polarised): 1.9 min on 4 vCPUs (AMD EPYC)"}], "GGAs with dispersion forces": [{"method": "BEEF-vdW", "program": "VASP 6.6.1", "values": {"volume": 29.8, "a": 15.083, "c": 4.715}, "minus_measured": {"volume": 2.29, "a": 0.411, "c": 0.114}, "volume_above_measured_percent": 8.3}, {"method": "optB86b-vdW", "program": "VASP 6.6.1", "values": {"volume": 27.0, "a": 14.616, "c": 4.551}, "minus_measured": {"volume": -0.51, "a": -0.056, "c": -0.05}, "volume_above_measured_percent": -1.8}, {"method": "optB88-vdW", "program": "VASP 6.6.1", "values": {"volume": 27.79, "a": 14.74, "c": 4.605}, "minus_measured": {"volume": 0.28, "a": 0.068, "c": 0.004}, "volume_above_measured_percent": 1.0}, {"method": "PBE+D3", "program": "our DFT code", "values": {"volume": 26.45, "a": 14.52, "c": 4.516}, "minus_measured": {"volume": -1.06, "a": -0.152, "c": -0.085}, "volume_above_measured_percent": -3.9, "vCPU_hours": 1.2, "longest_run": "Our DFT code, PBE+D3 single point (36 atoms, 12 k-points, spin-polarised): 1.8 min on 4 vCPUs (AMD EPYC)"}, {"method": "rev-vdW-DF2", "program": "VASP 6.6.1", "values": {"volume": 27.14, "a": 14.636, "c": 4.561}, "minus_measured": {"volume": -0.37, "a": -0.036, "c": -0.04}, "volume_above_measured_percent": -1.4}, {"method": "revPBE+D3", "program": "our DFT code", "values": {"volume": 25.89, "a": 14.432, "c": 4.474}, "minus_measured": {"volume": -1.62, "a": -0.24, "c": -0.127}, "volume_above_measured_percent": -5.9, "vCPU_hours": 1.3, "longest_run": "Our DFT code, revPBE+D3 single point (36 atoms, 12 k-points, spin-polarised): 1.8 min on 4 vCPUs (AMD EPYC)"}, {"method": "rVV10", "program": "VASP 6.6.1", "values": {"volume": 28.32, "a": 14.831, "c": 4.635}, "minus_measured": {"volume": 0.81, "a": 0.159, "c": 0.034}, "volume_above_measured_percent": 2.9}, {"method": "vdW-DF-cx", "program": "VASP 6.6.1", "values": {"volume": 26.33, "a": 14.5, "c": 4.509}, "minus_measured": {"volume": -1.18, "a": -0.172, "c": -0.092}, "volume_above_measured_percent": -4.3}, {"method": "vdW-DF2", "program": "VASP 6.6.1", "values": {"volume": 32.08, "a": 15.397, "c": 4.872}, "minus_measured": {"volume": 4.57, "a": 0.725, "c": 0.271}, "volume_above_measured_percent": 16.6}, {"method": "vdW-DF3-opt2", "program": "VASP 6.6.1", "values": {"volume": 26.9, "a": 14.594, "c": 4.548}, "minus_measured": {"volume": -0.61, "a": -0.078, "c": -0.053}, "volume_above_measured_percent": -2.2}], "meta-GGAs": [{"method": "LAK", "program": "VASP 6.6.1", "values": {"volume": 30.46, "a": 15.204, "c": 4.743}, "minus_measured": {"volume": 2.95, "a": 0.532, "c": 0.142}, "volume_above_measured_percent": 10.7}, {"method": "MS2", "program": "VASP 6.6.1", "values": {"volume": 26.65, "a": 14.591, "c": 4.506}, "minus_measured": {"volume": -0.86, "a": -0.081, "c": -0.095}, "volume_above_measured_percent": -3.1}, {"method": "revTPSS", "program": "VASP 6.6.1", "values": {"volume": 26.53, "a": 14.582, "c": 4.491}, "minus_measured": {"volume": -0.98, "a": -0.09, "c": -0.11}, "volume_above_measured_percent": -3.6}, {"method": "r²SCAN", "program": "our DFT code", "values": {"volume": 27.97, "a": 14.792, "c": 4.601}, "minus_measured": {"volume": 0.46, "a": 0.12, "c": 0.0}, "volume_above_measured_percent": 1.7, "vCPU_hours": 1.1, "longest_run": "Our DFT code, r²SCAN single point with band energies (36 atoms, 32 k-points, bands at 39 k-points): 93 s on 16 vCPUs (Intel Xeon)"}, {"method": "r²SCAN", "program": "VASP 6.6.1", "values": {"volume": 27.97, "a": 14.787, "c": 4.605}, "minus_measured": {"volume": 0.46, "a": 0.115, "c": 0.004}, "volume_above_measured_percent": 1.7}, {"method": "r²SCAN", "program": "ABINIT 10.8.3", "values": {"volume": 28.02, "a": 14.8, "c": 4.604}, "minus_measured": {"volume": 0.51, "a": 0.128, "c": 0.003}, "volume_above_measured_percent": 1.8}, {"method": "r²SCAN+D3", "program": "our DFT code", "values": {"volume": 26.99, "a": 14.62, "c": 4.546}, "minus_measured": {"volume": -0.52, "a": -0.052, "c": -0.055}, "volume_above_measured_percent": -1.9, "vCPU_hours": 0.97, "longest_run": "Our DFT code, r²SCAN+D3 single point (36 atoms, 12 k-points, spin-polarised): 86 s on 4 vCPUs (AMD EPYC)"}, {"method": "r²SCAN+D4", "program": "our DFT code", "values": {"volume": 27.32, "a": 14.679, "c": 4.564}, "minus_measured": {"volume": -0.19, "a": 0.007, "c": -0.037}, "volume_above_measured_percent": -0.7, "vCPU_hours": 0.9, "longest_run": "Our DFT code, r²SCAN+D4 single point (36 atoms, 12 k-points, spin-polarised): 83 s on 4 vCPUs (AMD EPYC)"}, {"method": "r²SCAN+rVV10", "program": "our DFT code", "values": {"volume": 26.99, "a": 14.619, "c": 4.547}, "minus_measured": {"volume": -0.52, "a": -0.053, "c": -0.054}, "volume_above_measured_percent": -1.9, "vCPU_hours": 0.76, "longest_run": "Our DFT code, r²SCAN+rVV10 single point with band energies (36 atoms, 32 k-points, bands at 33 k-points): 37 s on 16 vCPUs (AMD EPYC)"}, {"method": "r²SCAN-L", "program": "VASP 6.6.1", "values": {"volume": 28.36, "a": 14.85, "c": 4.629}, "minus_measured": {"volume": 0.85, "a": 0.178, "c": 0.028}, "volume_above_measured_percent": 3.1}, {"method": "SCAN", "program": "VASP 6.6.1", "values": {"volume": 27.23, "a": 14.671, "c": 4.555}, "minus_measured": {"volume": -0.28, "a": -0.001, "c": -0.046}, "volume_above_measured_percent": -1.0}], "hybrid functionals": [{"method": "B3LYP", "program": "our DFT code", "values": {"volume": 31.82, "a": 15.371, "c": 4.848}, "minus_measured": {"volume": 4.31, "a": 0.699, "c": 0.247}, "volume_above_measured_percent": 15.7, "vCPU_hours": 6.5, "longest_run": "Our DFT code, B3LYP single point (36 atoms, 3 k-points): 5.7 min on 16 vCPUs (Intel Xeon)"}, {"method": "HSE06", "program": "our DFT code", "values": {"volume": 28.59, "a": 14.886, "c": 4.645}, "minus_measured": {"volume": 1.08, "a": 0.214, "c": 0.044}, "volume_above_measured_percent": 3.9, "vCPU_hours": 14, "longest_run": "Our DFT code, HSE06 single point (36 atoms, 6 k-points): 7.0 min on 32 vCPUs (Intel Xeon)"}, {"method": "HSE06+D3", "program": "our DFT code", "values": {"volume": 25.67, "a": 14.363, "c": 4.48}, "minus_measured": {"volume": -1.84, "a": -0.309, "c": -0.121}, "volume_above_measured_percent": -6.7, "vCPU_hours": 7.6, "longest_run": "Our DFT code, HSE06+D3 single point (36 atoms, 3 k-points): 3.3 min on 16 vCPUs (AMD EPYC)"}, {"method": "HSEsol", "program": "our DFT code", "values": {"volume": 26.75, "a": 14.568, "c": 4.538}, "minus_measured": {"volume": -0.76, "a": -0.104, "c": -0.063}, "volume_above_measured_percent": -2.8, "vCPU_hours": 19, "longest_run": "Our DFT code, HSEsol relaxation (36 atoms, 3 k-points, 6 steps): 18 min on 16 vCPUs (Intel Xeon)"}, {"method": "PBE0", "program": "our DFT code", "values": {"volume": 28.51, "a": 14.874, "c": 4.639}, "minus_measured": {"volume": 1.0, "a": 0.202, "c": 0.038}, "volume_above_measured_percent": 3.6, "vCPU_hours": 8.5, "longest_run": "Our DFT code, PBE0 single point (36 atoms, 3 k-points): 6.2 min on 16 vCPUs (Intel Xeon)"}, {"method": "r²SCAN0", "program": "our DFT code", "values": {"volume": 28.2, "a": 14.826, "c": 4.619}, "minus_measured": {"volume": 0.69, "a": 0.154, "c": 0.018}, "volume_above_measured_percent": 2.5, "vCPU_hours": 7.8, "longest_run": "Our DFT code, r²SCAN0 single point (36 atoms, 3 k-points, spin-polarised): 5.0 min on 32 vCPUs (AMD EPYC)"}, {"method": "r²SCANh", "program": "our DFT code", "values": {"volume": 28.1, "a": 14.813, "c": 4.61}, "minus_measured": {"volume": 0.59, "a": 0.141, "c": 0.009}, "volume_above_measured_percent": 2.1, "vCPU_hours": 8.2, "longest_run": "Our DFT code, r²SCANh single point (36 atoms, 3 k-points): 3.1 min on 16 vCPUs (AMD EPYC)"}]}, "without_a_value": [{"methods": ["HSE06 in VASP"], "why": "It gave no result. The cell is over our size limit for HSE06 in VASP, which counts its volume, electrons and k-points."}, {"methods": ["OFR2 in VASP"], "why": "Our set-up doesn't run it."}]}